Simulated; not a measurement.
{"formula": "YbFeO3", "space_group": "Pnma", "property": "cell", "units": {"volume": "Å³ per atom", "a": "Å", "b": "Å", "c": "Å"}, "notes": ["The measured volume is a single paper's, mostly at room temperature, and other papers' can differ from it by 1 or 2%.", "A calculated cell leaves out zero-point and thermal expansion, unless its method names them.", "The starting structure is a measured one from the Crystallography Open Database, with 20 atoms in the primitive cell.", "The ground states with a U are in r²SCAN+U (U = 2.5 eV on Fe) and PBE+U (U = 3.5 eV on Fe).", "Each ground state has the lowest of a few collinear magnetic orders, which needn't be the real crystal's.", "A method without structure_from relaxed the crystal itself. Its time sums all of its runs on this crystal, with any search of magnetic orders. A method with structure_from starts from that ground state, whose runs its time leaves out, and so does one with relaxed_again_from, which then relaxes the crystal by its own method. Runs on elements and free atoms, which many crystals share, are mostly left out too. Machines differ, so like runs' times can differ severalfold. K-points are counted before symmetry."], "notes_on_several_methods": [{"methods": ["LDA", "BLYP", "PBE", "PBEsol", "revPBE", "RPBE", "PBE+D3", "revPBE+D3"], "note": "The ground state's runs didn't search the filling of the open d or f shell, so a state of lower energy, perhaps with a gap, may have been missed."}], "measured": [{"quantity": "volume", "value": 11.01, "conditions": "at an unlisted temperature", "source": "Marezio et al., Acta Crystallographica B 26, 2008, 1970; COD 2107089"}, {"quantity": "a", "value": 5.557, "conditions": "at an unlisted temperature", "source": "Marezio et al., Acta Crystallographica B 26, 2008, 1970; COD 2107089"}, {"quantity": "b", "value": 7.57, "conditions": "at an unlisted temperature", "source": "Marezio et al., Acta Crystallographica B 26, 2008, 1970; COD 2107089"}, {"quantity": "c", "value": 5.233, "conditions": "at an unlisted temperature", "source": "Marezio et al., Acta Crystallographica B 26, 2008, 1970; COD 2107089"}], "calculated": {"the local density approximation": [{"method": "LDA", "program": "dft", "values": {"volume": 9.6, "a": 5.335, "b": 7.203, "c": 4.997}, "minus_measured": {"volume": -1.41, "a": -0.222, "b": -0.367, "c": -0.236}, "volume_above_measured_percent": -12.8, "magnetic_order": "ferromagnetic", "vCPU_hours": 48, "longest_run": "LDA relaxation (40 atoms, 108 k-points, spin-polarised, 7 steps): 25 min on 16 vCPUs (Intel Xeon)"}], "GGAs": [{"method": "BLYP", "program": "dft", "values": {"volume": 11.55, "a": 5.863, "b": 7.428, "c": 5.302}, "minus_measured": {"volume": 0.54, "a": 0.306, "b": -0.142, "c": 0.069}, "volume_above_measured_percent": 4.9, "magnetic_order": "antiferromagnetic", "vCPU_hours": 85, "longest_run": "BLYP relaxation (40 atoms, 96 k-points, spin-polarised, 16 steps): 53 min on 16 vCPUs (Intel Xeon)"}, {"method": "PBE", "program": "dft", "values": {"volume": 10.75, "a": 5.488, "b": 7.483, "c": 5.238}, "minus_measured": {"volume": -0.26, "a": -0.069, "b": -0.087, "c": 0.005}, "volume_above_measured_percent": -2.3, "magnetic_order": "ferromagnetic", "vCPU_hours": 62, "longest_run": "PBE relaxation (40 atoms, 96 k-points, spin-polarised, 14 steps): 37 min on 16 vCPUs (Intel Xeon)"}, {"method": "PBEsol", "program": "dft", "notes": ["PBEsol puts Yb's filled 4f levels too high, which narrows the gap of a compound of divalent Yb or closes it, and its volume can be 10% too small."], "values": {"volume": 10.23, "a": 5.411, "b": 7.348, "c": 5.146}, "minus_measured": {"volume": -0.78, "a": -0.146, "b": -0.222, "c": -0.087}, "volume_above_measured_percent": -7.1, "magnetic_order": "ferromagnetic", "vCPU_hours": 67, "longest_run": "PBEsol single point (40 atoms, 240 k-points, spin-polarised): 47 min on 32 vCPUs (Intel Xeon)"}, {"method": "revPBE", "program": "dft", "values": {"volume": 11.36, "a": 5.765, "b": 7.469, "c": 5.278}, "minus_measured": {"volume": 0.35, "a": 0.208, "b": -0.101, "c": 0.045}, "volume_above_measured_percent": 3.2, "magnetic_order": "antiferromagnetic, undecided", "vCPU_hours": 461, "longest_run": "revPBE relaxation (80 atoms, 48 k-points, spin-polarised, 14 steps): 7.0 h on 32 vCPUs (AMD EPYC)"}, {"method": "RPBE", "program": "dft", "values": {"volume": 11.51, "a": 5.743, "b": 7.54, "c": 5.318}, "minus_measured": {"volume": 0.5, "a": 0.186, "b": -0.03, "c": 0.085}, "volume_above_measured_percent": 4.6, "magnetic_order": "ferrimagnetic, undecided", "vCPU_hours": 49, "longest_run": "RPBE relaxation (40 atoms, 96 k-points, spin-polarised, 19 steps): 30 min on 16 vCPUs (AMD EPYC)"}], "GGAs with dispersion forces": [{"method": "PBE+D3", "program": "dft", "values": {"volume": 10.55, "a": 5.458, "b": 7.424, "c": 5.205}, "minus_measured": {"volume": -0.46, "a": -0.099, "b": -0.146, "c": -0.028}, "volume_above_measured_percent": -4.2, "magnetic_order": "ferromagnetic", "vCPU_hours": 174, "longest_run": "PBE+D3 relaxation (40 atoms, 96 k-points, spin-polarised, 13 steps): 3.0 h on 32 vCPUs (Intel Xeon)"}, {"method": "revPBE+D3", "program": "dft", "values": {"volume": 10.6, "a": 5.459, "b": 7.444, "c": 5.215}, "minus_measured": {"volume": -0.41, "a": -0.098, "b": -0.126, "c": -0.018}, "volume_above_measured_percent": -3.7, "magnetic_order": "ferromagnetic", "vCPU_hours": 75, "longest_run": "revPBE+D3 relaxation (40 atoms, 96 k-points, spin-polarised, 11 steps): 69 min on 32 vCPUs (AMD EPYC)"}], "meta-GGAs": [{"method": "r²SCAN", "program": "dft", "values": {"volume": 10.94, "a": 5.562, "b": 7.538, "c": 5.22}, "minus_measured": {"volume": -0.07, "a": 0.005, "b": -0.032, "c": -0.013}, "volume_above_measured_percent": -0.6, "magnetic_order": "antiferromagnetic, undecided", "vCPU_hours": 108, "longest_run": "r²SCAN single point (20 atoms, 90 k-points, spin-polarised, light settings): 41 min on 16 vCPUs (Intel Xeon)"}, {"method": "r²SCAN+D3", "program": "dft", "values": {"volume": 10.85, "a": 5.551, "b": 7.511, "c": 5.205}, "minus_measured": {"volume": -0.16, "a": -0.006, "b": -0.059, "c": -0.028}, "volume_above_measured_percent": -1.4, "magnetic_order": "antiferromagnetic, undecided", "vCPU_hours": 225, "longest_run": "r²SCAN+D3 relaxation (20 atoms, 192 k-points, spin-polarised, 10 steps): 77 min on 32 vCPUs (Intel Xeon)"}, {"method": "r²SCAN+D4", "program": "dft", "values": {"volume": 10.87, "a": 5.551, "b": 7.521, "c": 5.208}, "minus_measured": {"volume": -0.14, "a": -0.006, "b": -0.049, "c": -0.025}, "volume_above_measured_percent": -1.2, "magnetic_order": "antiferromagnetic, undecided", "vCPU_hours": 215, "longest_run": "r²SCAN+D4 relaxation (20 atoms, 192 k-points, spin-polarised, 19 steps): 1.7 h on 32 vCPUs (AMD EPYC)"}, {"method": "r²SCAN+rVV10", "program": "dft", "values": {"volume": 10.84, "a": 5.552, "b": 7.506, "c": 5.202}, "minus_measured": {"volume": -0.17, "a": -0.005, "b": -0.064, "c": -0.031}, "volume_above_measured_percent": -1.5, "magnetic_order": "antiferromagnetic, undecided", "vCPU_hours": 342, "longest_run": "r²SCAN+rVV10 relaxation (20 atoms, 192 k-points, spin-polarised, 22 steps): 2.8 h on 32 vCPUs (Intel Xeon)"}], "functionals with a Hubbard U": [{"method": "PBE+U", "program": "dft", "values": {"volume": 11.39, "a": 5.619, "b": 7.633, "c": 5.311}, "minus_measured": {"volume": 0.38, "a": 0.062, "b": 0.063, "c": 0.078}, "volume_above_measured_percent": 3.5, "magnetic_order": "ferrimagnetic", "vCPU_hours": 116, "longest_run": "PBE+U relaxation (20 atoms, 180 k-points, spin-polarised, 17 steps): 3.1 h on 16 vCPUs (Intel Xeon)"}, {"method": "r²SCAN+U", "program": "dft", "values": {"volume": 11.04, "a": 5.562, "b": 7.579, "c": 5.237}, "minus_measured": {"volume": 0.03, "a": 0.005, "b": 0.009, "c": 0.004}, "volume_above_measured_percent": 0.3, "magnetic_order": "ferrimagnetic, undecided", "vCPU_hours": 54, "longest_run": "r²SCAN+U single point (20 atoms, 200 k-points, spin-polarised): 22 min on 16 vCPUs (Intel Xeon)"}], "hybrid functionals": [{"method": "B3LYP", "program": "dft", "values": {"volume": 11.31, "a": 5.591, "b": 7.67, "c": 5.273}, "minus_measured": {"volume": 0.3, "a": 0.034, "b": 0.1, "c": 0.04}, "volume_above_measured_percent": 2.7, "magnetic_order": "antiferromagnetic, undecided", "vCPU_hours": 245, "longest_run": "B3LYP relaxation (20 atoms, 54 k-points, spin-polarised, 6 steps): 2.8 h on 16 vCPUs (Intel Xeon)"}, {"method": "HSE06", "program": "dft", "values": {"volume": 11.01, "a": 5.549, "b": 7.589, "c": 5.228}, "minus_measured": {"volume": 0.0, "a": -0.008, "b": 0.019, "c": -0.005}, "volume_above_measured_percent": 0.0, "magnetic_order": "antiferromagnetic, undecided", "vCPU_hours": 208, "longest_run": "HSE06 relaxation (20 atoms, 54 k-points, spin-polarised, 6 steps): 3.5 h on 16 vCPUs (AMD EPYC)"}, {"method": "HSE06+D3", "program": "dft", "values": {"volume": 10.78, "a": 5.524, "b": 7.516, "c": 5.191}, "minus_measured": {"volume": -0.23, "a": -0.033, "b": -0.054, "c": -0.042}, "volume_above_measured_percent": -2.1, "magnetic_order": "antiferromagnetic, undecided", "vCPU_hours": 453, "longest_run": "HSE06+D3 relaxation (20 atoms, 54 k-points, spin-polarised, 5 steps): 4.1 h on 16 vCPUs (Intel Xeon)"}, {"method": "HSEsol", "program": "dft", "values": {"volume": 10.72, "a": 5.514, "b": 7.506, "c": 5.181}, "minus_measured": {"volume": -0.29, "a": -0.043, "b": -0.064, "c": -0.052}, "volume_above_measured_percent": -2.6, "magnetic_order": "antiferromagnetic, undecided", "vCPU_hours": 230, "longest_run": "HSEsol relaxation (20 atoms, 54 k-points, spin-polarised, 6 steps): 2.9 h on 16 vCPUs (AMD EPYC)"}, {"method": "PBE0", "program": "dft", "values": {"volume": 11.01, "a": 5.549, "b": 7.587, "c": 5.228}, "minus_measured": {"volume": 0.0, "a": -0.008, "b": 0.017, "c": -0.005}, "volume_above_measured_percent": 0.0, "magnetic_order": "antiferromagnetic, undecided", "vCPU_hours": 226, "longest_run": "PBE0 relaxation (20 atoms, 54 k-points, spin-polarised, 6 steps): 2.4 h on 16 vCPUs (AMD EPYC)"}]}, "without_a_value": [{"methods": ["r²SCANh", "r²SCAN0"], "why": "It gave no result. The electrons did not reach self-consistency."}]}